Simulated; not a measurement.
{"formula": "KF", "space_group": "Fm-3m", "property": "permittivity and refractive index", "units": {}, "notes": ["A static permittivity can change greatly with temperature where a phonon is soft.", "An index that is measured with visible or near-infrared light lies above its long-wavelength limit, and the more so the nearer the light is to the gap.", "The starting structure is a measured one from the Crystallography Open Database, with 2 atoms in the primitive cell.", "A method without structure_from relaxed the crystal itself. Its time sums all of its runs on this crystal, with any search of magnetic orders. A method with structure_from starts from that ground state, whose runs its time leaves out, and so does one with relaxed_again_from, which then relaxes the crystal by its own method. Runs on elements and free atoms, which many crystals share, are mostly left out too. Machines differ, so like runs' times can differ severalfold. K-points are counted before symmetry."], "measured": [{"quantity": "static permittivity", "value": 5.11, "conditions": "at 4.2 K", "source": "quoted by Li, Journal of Physical and Chemical Reference Data, 1976"}, {"quantity": "electronic permittivity", "value": 1.85, "source": "quoted by Onishi and Fu, arXiv:2406.06783, 2024"}, {"quantity": "refractive index", "value": 1.362, "source": "quoted by Fleischer et al., U.S. Geological Survey Bulletin 1627, 1984"}], "calculated": {"the local density approximation": [{"method": "LDA", "program": "our DFT code", "structure_from": "LDA", "calculation": "the dielectric response", "qualified_as": {"refractive index": "of the electrons alone, at long wavelengths; where the measurement's wavelength isn't given"}, "values": {"static permittivity": 5.44, "electronic permittivity": 2.1, "refractive index": 1.45}, "minus_measured": {"static permittivity": 0.33, "electronic permittivity": 0.25}, "vCPU_hours": 0.0022, "longest_run": "Our DFT code, LDA DFPT Γ-point phonons, permittivity and Born charges with their ground state (2 atoms, 7×7×7 k-mesh): 2 s on 4 vCPUs (Intel Xeon)"}], "GGAs": [{"method": "BLYP", "program": "our DFT code", "structure_from": "BLYP", "calculation": "the dielectric response", "qualified_as": {"refractive index": "of the electrons alone, at long wavelengths; where the measurement's wavelength isn't given"}, "values": {"static permittivity": 6.5, "electronic permittivity": 1.93, "refractive index": 1.39}, "minus_measured": {"static permittivity": 1.39, "electronic permittivity": 0.08}, "vCPU_hours": 0.0044, "longest_run": "Our DFT code, BLYP DFPT Γ-point phonons, permittivity and Born charges with their ground state (2 atoms, 6×6×6 k-mesh): 4 s on 4 vCPUs (Intel Xeon)"}, {"method": "PBE", "program": "our DFT code", "structure_from": "PBE", "calculation": "the dielectric response", "qualified_as": {"refractive index": "of the electrons alone, at long wavelengths; where the measurement's wavelength isn't given"}, "values": {"static permittivity": 6.54, "electronic permittivity": 1.96, "refractive index": 1.4}, "minus_measured": {"static permittivity": 1.43, "electronic permittivity": 0.11}, "vCPU_hours": 0.0022, "longest_run": "Our DFT code, PBE DFPT Γ-point phonons, permittivity and Born charges with their ground state (2 atoms, 6×6×6 k-mesh): 2 s on 4 vCPUs (Intel Xeon)"}, {"method": "PBEsol", "program": "our DFT code", "structure_from": "PBEsol", "calculation": "the dielectric response", "qualified_as": {"refractive index": "of the electrons alone, at long wavelengths; where the measurement's wavelength isn't given"}, "values": {"static permittivity": 6.2, "electronic permittivity": 2.02, "refractive index": 1.42}, "minus_measured": {"static permittivity": 1.09, "electronic permittivity": 0.17}, "vCPU_hours": 0.0022, "longest_run": "Our DFT code, PBEsol DFPT Γ-point phonons, permittivity and Born charges with their ground state (2 atoms, 6×6×6 k-mesh): 2 s on 4 vCPUs (Intel Xeon)"}, {"method": "PBEsol", "program": "our DFT code", "structure_from": "r²SCAN", "calculation": "the electrons' response", "qualified_as": {"electronic permittivity": "on the structure from r²SCAN", "refractive index": "on the structure from r²SCAN, of the electrons alone, at long wavelengths; where the measurement's wavelength isn't given"}, "values": {"electronic permittivity": 2.02, "refractive index": 1.42}, "minus_measured": {"electronic permittivity": 0.17}, "vCPU_hours": 0.0033, "longest_run": "Our DFT code, PBEsol DFPT permittivity and Born charges with their ground state (2 atoms, 6×6×6 k-mesh): 2 s on 4 vCPUs (Intel Xeon)"}, {"method": "revPBE", "program": "our DFT code", "structure_from": "revPBE", "calculation": "the dielectric response", "qualified_as": {"refractive index": "of the electrons alone, at long wavelengths; where the measurement's wavelength isn't given"}, "values": {"static permittivity": 7.7, "electronic permittivity": 1.89, "refractive index": 1.37}, "minus_measured": {"static permittivity": 2.59, "electronic permittivity": 0.04}, "vCPU_hours": 0.0022, "longest_run": "Our DFT code, revPBE DFPT Γ-point phonons, permittivity and Born charges with their ground state (2 atoms, 6×6×6 k-mesh): 2 s on 4 vCPUs (Intel Xeon)"}, {"method": "RPBE", "program": "our DFT code", "structure_from": "RPBE", "calculation": "the dielectric response", "qualified_as": {"refractive index": "of the electrons alone, at long wavelengths; where the measurement's wavelength isn't given"}, "values": {"static permittivity": 7.76, "electronic permittivity": 1.88, "refractive index": 1.37}, "minus_measured": {"static permittivity": 2.65, "electronic permittivity": 0.03}, "vCPU_hours": 0.0022, "longest_run": "Our DFT code, RPBE DFPT Γ-point phonons, permittivity and Born charges with their ground state (2 atoms, 6×6×6 k-mesh): 2 s on 4 vCPUs (Intel Xeon)"}], "GGAs with dispersion forces": [{"method": "PBE+D3", "program": "our DFT code", "structure_from": "PBE+D3", "calculation": "the dielectric response", "qualified_as": {"refractive index": "of the electrons alone, at long wavelengths; where the measurement's wavelength isn't given"}, "values": {"static permittivity": 5.87, "electronic permittivity": 1.99, "refractive index": 1.41}, "minus_measured": {"static permittivity": 0.76, "electronic permittivity": 0.14}, "vCPU_hours": 0.0033, "longest_run": "Our DFT code, PBE+D3 DFPT Γ-point phonons, permittivity and Born charges with their ground state (2 atoms, 6×6×6 k-mesh): 3 s on 4 vCPUs (Intel Xeon)"}, {"method": "revPBE+D3", "program": "our DFT code", "structure_from": "revPBE+D3", "calculation": "the dielectric response", "qualified_as": {"refractive index": "of the electrons alone, at long wavelengths; where the measurement's wavelength isn't given"}, "values": {"static permittivity": 6.12, "electronic permittivity": 1.94, "refractive index": 1.39}, "minus_measured": {"static permittivity": 1.01, "electronic permittivity": 0.09}, "vCPU_hours": 0.0022, "longest_run": "Our DFT code, revPBE+D3 DFPT Γ-point phonons, permittivity and Born charges with their ground state (2 atoms, 6×6×6 k-mesh): 2 s on 4 vCPUs (Intel Xeon)"}], "meta-GGAs": [{"method": "r²SCAN", "program": "our DFT code", "structure_from": "r²SCAN", "calculation": "the dielectric response", "qualified_as": {"refractive index": "of the electrons alone, at long wavelengths; where the measurement's wavelength isn't given"}, "values": {"static permittivity": 5.44, "electronic permittivity": 1.94, "refractive index": 1.39}, "minus_measured": {"static permittivity": 0.33, "electronic permittivity": 0.09}, "vCPU_hours": 0.0044, "longest_run": "Our DFT code, r²SCAN DFPT Γ-point phonons, permittivity and Born charges with their ground state (2 atoms, 6×6×6 k-mesh): 4 s on 4 vCPUs (Intel Xeon)"}, {"method": "r²SCAN", "program": "VASP 6.6.1", "structure_from": "r²SCAN", "calculation": "the dielectric response", "qualified_as": {"refractive index": "of the electrons alone, at long wavelengths; where the measurement's wavelength isn't given"}, "notes": ["VASP calculated the response to a field from finite fields, and the vibrations at Γ from displacements in r²SCAN, for the crystal as our DFT code relaxed it."], "values": {"static permittivity": 5.43, "electronic permittivity": 1.93, "refractive index": 1.39}, "minus_measured": {"static permittivity": 0.32, "electronic permittivity": 0.08}}, {"method": "r²SCAN", "program": "our DFT code", "structure_from": "r²SCAN+rVV10", "calculation": "the dielectric response", "qualified_as": {"refractive index": "of the electrons alone, at long wavelengths; where the measurement's wavelength isn't given"}, "values": {"electronic permittivity": 1.95, "refractive index": 1.4}, "minus_measured": {"electronic permittivity": 0.1}, "vCPU_hours": 0.02, "longest_run": "Our DFT code, r²SCAN+rVV10 finite-difference Γ-point phonons with their ground state (2 atoms, 6×6×6 k-mesh): 16 s on 4 vCPUs (Intel Xeon)", "time_is_shared_with": ["r²SCAN+rVV10"]}, {"method": "r²SCAN", "program": "our DFT code", "structure_from": "r²SCAN+D4", "calculation": "the dielectric response", "qualified_as": {"refractive index": "of the electrons alone, at long wavelengths; where the measurement's wavelength isn't given"}, "values": {"electronic permittivity": 1.94, "refractive index": 1.39}, "minus_measured": {"electronic permittivity": 0.09}, "vCPU_hours": 0.0089, "longest_run": "Our DFT code, r²SCAN+D4 finite-difference Γ-point phonons with their ground state (2 atoms, 6×6×6 k-mesh): 6 s on 4 vCPUs (Intel Xeon)", "time_is_shared_with": ["r²SCAN+D4"]}, {"method": "r²SCAN with independent particles and r²SCAN's gap", "program": "our DFT code", "structure_from": "r²SCAN", "calculation": "an absorption spectrum", "values": {"electronic permittivity": 2.02}, "minus_measured": {"electronic permittivity": 0.17}, "vCPU_hours": 0.0044, "longest_run": "Our DFT code, r²SCAN single point with independent-particle optics (2 atoms, 432 k-points, 10 empty bands): 3 s on 4 vCPUs (Intel Xeon)", "time_is_shared_with": ["r²SCAN with independent particles and r²SCAN's gap, at 589 nm", "r²SCAN with independent particles and r²SCAN's gap, at long wavelengths"]}, {"method": "r²SCAN with independent particles and r²SCAN's gap, at 589 nm", "program": "our DFT code", "structure_from": "r²SCAN", "calculation": "an absorption spectrum", "qualified_as": {"refractive index": "where the measurement's wavelength isn't given"}, "values": {"refractive index": 1.43}, "vCPU_hours": 0.0044, "longest_run": "Our DFT code, r²SCAN single point with independent-particle optics (2 atoms, 432 k-points, 10 empty bands): 3 s on 4 vCPUs (Intel Xeon)", "time_is_shared_with": ["r²SCAN with independent particles and r²SCAN's gap", "r²SCAN with independent particles and r²SCAN's gap, at long wavelengths"]}, {"method": "r²SCAN with independent particles and r²SCAN's gap, at long wavelengths", "program": "our DFT code", "structure_from": "r²SCAN", "calculation": "an absorption spectrum", "qualified_as": {"refractive index": "where the measurement's wavelength isn't given"}, "values": {"refractive index": 1.42}, "vCPU_hours": 0.0044, "longest_run": "Our DFT code, r²SCAN single point with independent-particle optics (2 atoms, 432 k-points, 10 empty bands): 3 s on 4 vCPUs (Intel Xeon)", "time_is_shared_with": ["r²SCAN with independent particles and r²SCAN's gap", "r²SCAN with independent particles and r²SCAN's gap, at 589 nm"]}, {"method": "r²SCAN+D3", "program": "our DFT code", "structure_from": "r²SCAN+D3", "calculation": "the dielectric response", "qualified_as": {"refractive index": "of the electrons alone, at long wavelengths; where the measurement's wavelength isn't given"}, "values": {"static permittivity": 5.21, "electronic permittivity": 1.95, "refractive index": 1.4}, "minus_measured": {"static permittivity": 0.1, "electronic permittivity": 0.1}, "vCPU_hours": 0.0056, "longest_run": "Our DFT code, r²SCAN+D3 DFPT Γ-point phonons, permittivity and Born charges with their ground state (2 atoms, 6×6×6 k-mesh): 5 s on 4 vCPUs (Intel Xeon)"}, {"method": "r²SCAN+D4", "program": "our DFT code", "structure_from": "r²SCAN+D4", "calculation": "the dielectric response", "values": {"static permittivity": 5.36}, "minus_measured": {"static permittivity": 0.25}, "vCPU_hours": 0.0089, "longest_run": "Our DFT code, r²SCAN+D4 finite-difference Γ-point phonons with their ground state (2 atoms, 6×6×6 k-mesh): 6 s on 4 vCPUs (Intel Xeon)", "time_is_shared_with": ["r²SCAN"]}, {"method": "r²SCAN+rVV10", "program": "our DFT code", "structure_from": "r²SCAN+rVV10", "calculation": "the dielectric response", "values": {"static permittivity": 5.17}, "minus_measured": {"static permittivity": 0.06}, "vCPU_hours": 0.02, "longest_run": "Our DFT code, r²SCAN+rVV10 finite-difference Γ-point phonons with their ground state (2 atoms, 6×6×6 k-mesh): 16 s on 4 vCPUs (Intel Xeon)", "time_is_shared_with": ["r²SCAN"]}], "hybrid functionals": [{"method": "B3LYP", "program": "our DFT code", "structure_from": "B3LYP", "calculation": "the dielectric response", "qualified_as": {"refractive index": "of the electrons alone, at long wavelengths; where the measurement's wavelength isn't given"}, "values": {"static permittivity": 5.96, "electronic permittivity": 1.87, "refractive index": 1.37}, "minus_measured": {"static permittivity": 0.85, "electronic permittivity": 0.02}, "vCPU_hours": 0.062, "longest_run": "Our DFT code, B3LYP DFPT Γ-point phonons with their ground state (2 atoms, 6×6×6 k-mesh): 9 s on 16 vCPUs (Intel Xeon)"}, {"method": "HSE06", "program": "our DFT code", "structure_from": "HSE06", "calculation": "the dielectric response", "qualified_as": {"refractive index": "of the electrons alone, at long wavelengths; where the measurement's wavelength isn't given"}, "values": {"static permittivity": 6.01, "electronic permittivity": 1.87, "refractive index": 1.37}, "minus_measured": {"static permittivity": 0.9, "electronic permittivity": 0.02}, "vCPU_hours": 0.084, "longest_run": "Our DFT code, HSE06 DFPT Γ-point phonons with their ground state (2 atoms, 6×6×6 k-mesh): 15 s on 16 vCPUs (Intel Xeon)"}, {"method": "HSE06", "program": "our DFT code", "structure_from": "r²SCAN", "calculation": "the electrons' response", "qualified_as": {"electronic permittivity": "on the structure from r²SCAN", "refractive index": "on the structure from r²SCAN, of the electrons alone, at long wavelengths; where the measurement's wavelength isn't given"}, "values": {"electronic permittivity": 1.89, "refractive index": 1.37}, "minus_measured": {"electronic permittivity": 0.04}, "vCPU_hours": 0.022, "longest_run": "Our DFT code, HSE06 DFPT permittivity and Born charges with their ground state (2 atoms, 4×4×4 k-mesh): 3 s on 16 vCPUs (Intel Xeon)"}, {"method": "HSE06+D3", "program": "our DFT code", "structure_from": "HSE06+D3", "calculation": "the dielectric response", "qualified_as": {"refractive index": "of the electrons alone, at long wavelengths; where the measurement's wavelength isn't given"}, "values": {"static permittivity": 5.25, "electronic permittivity": 1.91, "refractive index": 1.38}, "minus_measured": {"static permittivity": 0.14, "electronic permittivity": 0.06}, "vCPU_hours": 0.14, "longest_run": "Our DFT code, HSE06+D3 DFPT Γ-point phonons with their ground state (2 atoms, 6×6×6 k-mesh): 27 s on 16 vCPUs (Intel Xeon)"}, {"method": "HSEsol", "program": "our DFT code", "structure_from": "HSEsol", "calculation": "the dielectric response", "qualified_as": {"refractive index": "of the electrons alone, at long wavelengths; where the measurement's wavelength isn't given"}, "values": {"static permittivity": 5.79, "electronic permittivity": 1.91, "refractive index": 1.38}, "minus_measured": {"static permittivity": 0.68, "electronic permittivity": 0.06}, "vCPU_hours": 0.076, "longest_run": "Our DFT code, HSEsol DFPT Γ-point phonons with their ground state (2 atoms, 6×6×6 k-mesh): 12 s on 16 vCPUs (Intel Xeon)"}, {"method": "PBE0", "program": "our DFT code", "structure_from": "PBE0", "calculation": "the dielectric response", "qualified_as": {"refractive index": "of the electrons alone, at long wavelengths; where the measurement's wavelength isn't given"}, "values": {"static permittivity": 6.03, "electronic permittivity": 1.87, "refractive index": 1.37}, "minus_measured": {"static permittivity": 0.92, "electronic permittivity": 0.02}, "vCPU_hours": 0.071, "longest_run": "Our DFT code, PBE0 DFPT Γ-point phonons with their ground state (2 atoms, 6×6×6 k-mesh): 11 s on 16 vCPUs (Intel Xeon)"}, {"method": "r²SCAN with independent particles and HSE06's gap", "program": "our DFT code", "structure_from": "r²SCAN", "calculation": "an absorption spectrum", "values": {"electronic permittivity": 1.94}, "minus_measured": {"electronic permittivity": 0.09}, "vCPU_hours": 0.018, "longest_run": "Our DFT code, HSE06 single point with band energies (2 atoms, 5×5×5 k-mesh, bands at 4 k-points): 3 s on 16 vCPUs (AMD EPYC)", "time_is_shared_with": ["r²SCAN with independent particles and HSE06's gap, at 589 nm", "r²SCAN with independent particles and HSE06's gap, at long wavelengths"]}, {"method": "r²SCAN with independent particles and HSE06's gap, at 589 nm", "program": "our DFT code", "structure_from": "r²SCAN", "calculation": "an absorption spectrum", "qualified_as": {"refractive index": "where the measurement's wavelength isn't given"}, "values": {"refractive index": 1.4}, "vCPU_hours": 0.018, "longest_run": "Our DFT code, HSE06 single point with band energies (2 atoms, 5×5×5 k-mesh, bands at 4 k-points): 3 s on 16 vCPUs (AMD EPYC)", "time_is_shared_with": ["r²SCAN with independent particles and HSE06's gap", "r²SCAN with independent particles and HSE06's gap, at long wavelengths"]}, {"method": "r²SCAN with independent particles and HSE06's gap, at long wavelengths", "program": "our DFT code", "structure_from": "r²SCAN", "calculation": "an absorption spectrum", "qualified_as": {"refractive index": "where the measurement's wavelength isn't given"}, "values": {"refractive index": 1.39}, "vCPU_hours": 0.018, "longest_run": "Our DFT code, HSE06 single point with band energies (2 atoms, 5×5×5 k-mesh, bands at 4 k-points): 3 s on 16 vCPUs (AMD EPYC)", "time_is_shared_with": ["r²SCAN with independent particles and HSE06's gap", "r²SCAN with independent particles and HSE06's gap, at 589 nm"]}, {"method": "r²SCAN0", "program": "our DFT code", "structure_from": "r²SCAN0", "calculation": "the dielectric response", "qualified_as": {"refractive index": "of the electrons alone, at long wavelengths; where the measurement's wavelength isn't given"}, "values": {"static permittivity": 5.29, "electronic permittivity": 1.87, "refractive index": 1.37}, "minus_measured": {"static permittivity": 0.18, "electronic permittivity": 0.02}, "vCPU_hours": 0.067, "longest_run": "Our DFT code, r²SCAN0 DFPT Γ-point phonons with their ground state (2 atoms, 6×6×6 k-mesh): 10 s on 16 vCPUs (Intel Xeon)"}, {"method": "r²SCANh", "program": "our DFT code", "structure_from": "r²SCANh", "calculation": "the dielectric response", "qualified_as": {"refractive index": "of the electrons alone, at long wavelengths; where the measurement's wavelength isn't given"}, "values": {"static permittivity": 5.37, "electronic permittivity": 1.9, "refractive index": 1.38}, "minus_measured": {"static permittivity": 0.26, "electronic permittivity": 0.05}, "vCPU_hours": 0.25, "longest_run": "Our DFT code, r²SCANh DFPT Γ-point phonons with their ground state (2 atoms, 6×6×6 k-mesh): 51 s on 16 vCPUs (Intel Xeon)"}], "GW and the Bethe–Salpeter equation": [{"method": "r²SCAN with independent particles and G₀W₀'s gap", "program": "our DFT code", "structure_from": "r²SCAN", "calculation": "an absorption spectrum", "values": {"electronic permittivity": 1.83}, "minus_measured": {"electronic permittivity": -0.02}, "vCPU_hours": 0.15, "longest_run": "Our DFT code, G₀W₀@r²SCAN quasiparticle energies with their ground state (2 atoms, 2×2×2 k-mesh, 1,263 bands, 600 eV screening cutoff): 93 s on 4 vCPUs (Intel Xeon)", "time_is_shared_with": ["r²SCAN with independent particles and G₀W₀'s gap, at 589 nm", "r²SCAN with independent particles and G₀W₀'s gap, at long wavelengths"]}, {"method": "r²SCAN with independent particles and G₀W₀'s gap, at 589 nm", "program": "our DFT code", "structure_from": "r²SCAN", "calculation": "an absorption spectrum", "qualified_as": {"refractive index": "where the measurement's wavelength isn't given"}, "notes": ["A shift to G₀W₀'s gap, with no excitons to draw the absorption back down, tends to make the index and its dispersion too low, most where the gap is wide."], "values": {"refractive index": 1.36}, "vCPU_hours": 0.15, "longest_run": "Our DFT code, G₀W₀@r²SCAN quasiparticle energies with their ground state (2 atoms, 2×2×2 k-mesh, 1,263 bands, 600 eV screening cutoff): 93 s on 4 vCPUs (Intel Xeon)", "time_is_shared_with": ["r²SCAN with independent particles and G₀W₀'s gap", "r²SCAN with independent particles and G₀W₀'s gap, at long wavelengths"]}, {"method": "r²SCAN with independent particles and G₀W₀'s gap, at long wavelengths", "program": "our DFT code", "structure_from": "r²SCAN", "calculation": "an absorption spectrum", "qualified_as": {"refractive index": "where the measurement's wavelength isn't given"}, "notes": ["A shift to G₀W₀'s gap, with no excitons to draw the absorption back down, tends to make the index and its dispersion too low, most where the gap is wide."], "values": {"refractive index": 1.35}, "vCPU_hours": 0.15, "longest_run": "Our DFT code, G₀W₀@r²SCAN quasiparticle energies with their ground state (2 atoms, 2×2×2 k-mesh, 1,263 bands, 600 eV screening cutoff): 93 s on 4 vCPUs (Intel Xeon)", "time_is_shared_with": ["r²SCAN with independent particles and G₀W₀'s gap", "r²SCAN with independent particles and G₀W₀'s gap, at 589 nm"]}]}}